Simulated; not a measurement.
{"formula": "CuFeO2", "space_group": "R-3m", "property": "magnetic order and moments", "units": {"spin moment of Fe": "μB"}, "notes": ["A real order can be non-collinear, or repeat over a longer distance than any of the few arrangements that are calculated.", "An ordered moment that is measured by neutrons includes the orbital part, and in an antiferromagnet is lowered by zero-point fluctuations of the spins, while a calculated one is the spin within a sphere.", "An atom's calculated moment is the spin within a sphere whose radius is about 0.4 of its shortest bond. That isn't what is measured: in an ionic crystal it leaves out part of the ion's spin, a tenth in one test. So no difference from a measured moment is worked out.", "A calculated order is given here only by its sort, so an antiferromagnetic one may have another pattern than the measured one.", "The measured volume is a single paper's, mostly at room temperature, and other papers' can differ from it by 1 or 2%.", "A ground state's spin moment of Fe is of the spin within an atomic sphere.", "The starting structure is a measured one from the Crystallography Open Database, with 4 atoms in the primitive cell.", "The ground states with a U are in r²SCAN+U (U = 2.5 eV on Fe) and PBE+U (U = 3.5 eV on Fe).", "Each ground state has the lowest of a few collinear magnetic orders, which needn't be the real crystal's.", "A method without structure_from relaxed the crystal itself. Its time sums all of its runs on this crystal, with any search of magnetic orders. A method with structure_from starts from that ground state, whose runs its time leaves out, and so does one with relaxed_again_from, which then relaxes the crystal by its own method. Runs on elements and free atoms, which many crystals share, are mostly left out too. Machines differ, so like runs' times can differ severalfold. K-points are counted before symmetry."], "measured": [{"quantity": "magnetic order of Fe", "value": "antiferromagnetic", "conditions": "of the Fe moments, collinear, with four sublattices, by neutron diffraction, on a single crystal, at low temperature", "source": "Petrenko et al., Physical Review B, 2000"}, {"quantity": "ordered moment of Fe", "value": 4.4, "conditions": "by neutron diffraction", "source": "quoted by Daou et al., arXiv:1711.07202, 2017"}], "calculated": {"GGAs": [{"method": "revPBE", "program": "our DFT code", "caution": "Some of these results are doubtful; see the notes after them.", "values": {"magnetic order of Fe": "antiferromagnetic", "spin moment of Fe": 3.66}, "volume_above_measured_percent": 4.5, "vCPU_hours": 3.1, "longest_run": "Our DFT code, revPBE single point with band energies (16 atoms, 1,568 k-points, bands at 17 k-points, spin-polarised): 2.0 min on 16 vCPUs (Intel Xeon)", "notes_on_the_results": {"notes": ["By our own fit to the orders' energies, the Fe–Fe pairs at 3.09 Å favour opposed spins, yet this order has 1/3 of them parallel. So a non-collinear order, which this search leaves out, may be lower on the undistorted crystal, although this order's distortion can make up for that."]}}, {"method": "RPBE", "program": "our DFT code", "values": {"magnetic order of Fe": "antiferromagnetic", "spin moment of Fe": 3.68}, "volume_above_measured_percent": 5.5, "vCPU_hours": 2.4, "longest_run": "Our DFT code, RPBE single point (16 atoms, 128 k-points, spin-polarised, light settings): 66 s on 4 vCPUs (Intel Xeon)"}], "GGAs with dispersion forces": [{"method": "BEEF-vdW", "program": "VASP 6.6.1", "values": {"magnetic order of Fe": "antiferromagnetic", "spin moment of Fe": 3.7}, "volume_above_measured_percent": 4.2}], "meta-GGAs": [{"method": "LAK", "program": "VASP 6.6.1", "caution": "Some of these results are doubtful; see the notes after them.", "values": {"magnetic order of Fe": "antiferromagnetic", "spin moment of Fe": 3.96}, "volume_above_measured_percent": 3.4, "notes_on_the_results": {"notes": ["The order that is lowest in the list has no final run to set against this one, so the pattern of the opposed spins is in doubt."]}}, {"method": "r²SCAN", "program": "our DFT code", "values": {"magnetic order of Fe": "antiferromagnetic", "spin moment of Fe": 3.86}, "volume_above_measured_percent": -0.8, "vCPU_hours": 0.71, "longest_run": "Our DFT code, r²SCAN single point with band energies (16 atoms, 216 k-points, bands at 191 k-points, spin-polarised): 42 s on 16 vCPUs (AMD EPYC)"}, {"method": "r²SCAN+D3", "program": "our DFT code", "values": {"magnetic order of Fe": "antiferromagnetic", "spin moment of Fe": 3.85}, "volume_above_measured_percent": -1.8, "vCPU_hours": 1.0, "longest_run": "Our DFT code, r²SCAN+D3 relaxation (16 atoms, 120 k-points, spin-polarised, 6 steps): 50 s on 16 vCPUs (Intel Xeon)"}, {"method": "r²SCAN+D4", "program": "our DFT code", "values": {"magnetic order of Fe": "antiferromagnetic", "spin moment of Fe": 3.86}, "volume_above_measured_percent": -1.7, "vCPU_hours": 0.73, "longest_run": "Our DFT code, r²SCAN+D4 single point with band energies (16 atoms, 216 k-points, bands at 191 k-points, spin-polarised): 36 s on 16 vCPUs (AMD EPYC)"}, {"method": "r²SCAN+rVV10", "program": "our DFT code", "values": {"magnetic order of Fe": "antiferromagnetic", "spin moment of Fe": 3.85}, "volume_above_measured_percent": -1.8, "vCPU_hours": 0.76, "longest_run": "Our DFT code, r²SCAN+rVV10 single point with band energies (16 atoms, 216 k-points, bands at 191 k-points, spin-polarised): 40 s on 16 vCPUs (Intel Xeon)"}], "functionals with a Hubbard U": [{"method": "PBE+U", "program": "our DFT code", "values": {"magnetic order of Fe": "antiferromagnetic", "spin moment of Fe": 3.89}, "volume_above_measured_percent": 4.0, "vCPU_hours": 0.54, "longest_run": "Our DFT code, PBE+U single point with band energies (16 atoms, 216 k-points, bands at 202 k-points, spin-polarised): 46 s on 16 vCPUs (Intel Xeon)"}, {"method": "r²SCAN+U", "program": "our DFT code", "values": {"magnetic order of Fe": "antiferromagnetic", "spin moment of Fe": 3.99}, "volume_above_measured_percent": 0.1, "vCPU_hours": 1.2, "longest_run": "Our DFT code, r²SCAN+U single point with band energies (16 atoms, 256 k-points, bands at 205 k-points, spin-polarised): 56 s on 16 vCPUs (AMD EPYC)"}], "hybrid functionals": [{"method": "B3LYP", "program": "our DFT code", "values": {"magnetic order of Fe": "antiferromagnetic", "spin moment of Fe": 3.99}, "volume_above_measured_percent": 3.3, "vCPU_hours": 9.4, "longest_run": "Our DFT code, B3LYP relaxation (16 atoms, 64 k-points, spin-polarised, 7 steps): 14 min on 16 vCPUs (AMD EPYC)"}, {"method": "HSE06", "program": "our DFT code", "values": {"magnetic order of Fe": "antiferromagnetic", "spin moment of Fe": 4.06}, "volume_above_measured_percent": 0.3, "vCPU_hours": 15, "longest_run": "Our DFT code, HSE06 relaxation (16 atoms, 64 k-points, spin-polarised, 5 steps): 22 min on 16 vCPUs (Intel Xeon)"}, {"method": "HSE06+D3", "program": "our DFT code", "values": {"magnetic order of Fe": "antiferromagnetic", "spin moment of Fe": 4.04}, "volume_above_measured_percent": -2.0, "vCPU_hours": 12, "longest_run": "Our DFT code, HSE06 single point with band energies (8 atoms, 100 k-points, bands at 2 k-points, spin-polarised): 15 min on 16 vCPUs (Intel Xeon)"}, {"method": "HSEsol", "program": "our DFT code", "values": {"magnetic order of Fe": "antiferromagnetic", "spin moment of Fe": 4.03}, "volume_above_measured_percent": -2.7, "vCPU_hours": 11, "longest_run": "Our DFT code, HSEsol relaxation (16 atoms, 64 k-points, spin-polarised, 4 steps): 12 min on 16 vCPUs (Intel Xeon)"}, {"method": "PBE0", "program": "our DFT code", "values": {"magnetic order of Fe": "antiferromagnetic", "spin moment of Fe": 4.06}, "volume_above_measured_percent": 0.2, "vCPU_hours": 10.0, "longest_run": "Our DFT code, PBE0 relaxation (16 atoms, 64 k-points, spin-polarised, 5 steps): 11 min on 16 vCPUs (AMD EPYC)"}, {"method": "r²SCAN0", "program": "our DFT code", "values": {"magnetic order of Fe": "antiferromagnetic", "spin moment of Fe": 4.12}, "volume_above_measured_percent": -1.5, "vCPU_hours": 18, "longest_run": "Our DFT code, r²SCAN0 single point with band energies (8 atoms, 100 k-points, bands at 2 k-points, spin-polarised): 23 min on 16 vCPUs (Intel Xeon)"}, {"method": "r²SCANh", "program": "our DFT code", "qualified_as": {"magnetic order of Fe": "undecided"}, "values": {"magnetic order of Fe": "antiferromagnetic", "spin moment of Fe": 3.99}, "volume_above_measured_percent": -1.0, "vCPU_hours": 8.5, "longest_run": "Our DFT code, r²SCANh relaxation (4 atoms, 256 k-points, spin-polarised, 5 steps): 8.5 min on 16 vCPUs (AMD EPYC)"}]}, "without_a_value": [{"methods": ["SCAN in VASP"], "why": "Our set-up doesn't run it."}, {"methods": ["r²SCAN-L in VASP"], "why": "Our set-up doesn't run it."}, {"methods": ["OFR2 in VASP"], "why": "Our set-up doesn't run it."}], "notes_on_the_results": {"notes": ["A ground state's magnetic order of Fe is among collinear orders.", "A hybrid's magnetic order of Fe is among a few collinear orders from r²SCAN's search."]}}